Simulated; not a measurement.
{"formula": "Mg2Si", "space_group": "Fm-3m", "property": "permittivity and refractive index", "units": {}, "notes": ["A static permittivity can change greatly with temperature where a phonon is soft.", "The starting structure is a measured one from the Crystallography Open Database, with 3 atoms in the primitive cell.", "A method without structure_from relaxed the crystal itself. Its time sums all of its runs on this crystal, with any search of magnetic orders. A method with structure_from starts from that ground state, whose runs its time leaves out, and so does one with relaxed_again_from, which then relaxes the crystal by its own method. Runs on elements and free atoms, which many crystals share, are mostly left out too. Machines differ, so like runs' times can differ severalfold. K-points are counted before symmetry."], "caution": "Some of these results are doubtful; see the notes after them.", "measured": [{"quantity": "static permittivity", "value": 20, "conditions": "at 300 K", "source": "quoted from Madelung, Semiconductors: Data Handbook, 2004"}, {"quantity": "electronic permittivity", "value": 13.3, "conditions": "at 300 K", "source": "quoted from Madelung, Semiconductors: Data Handbook, 2004"}], "calculated": {"the local density approximation": [{"method": "LDA", "program": "our DFT code", "structure_from": "LDA", "calculation": "the dielectric response", "caution": "Some of these results are doubtful; see the notes after them.", "values": {"static permittivity": 22.8, "electronic permittivity": 15.5}, "minus_measured": {"static permittivity": 2.8, "electronic permittivity": 2.2}, "vCPU_hours": 0.01, "longest_run": "Our DFT code, LDA DFPT Γ-point phonons, permittivity and Born charges with their ground state (3 atoms, 6×6×6 k-mesh, 8×8×8 k-mesh for the field's response in a reduced basis): 9 s on 4 vCPUs (Intel Xeon)"}], "GGAs": [{"method": "BLYP", "program": "our DFT code", "structure_from": "BLYP", "calculation": "the dielectric response", "caution": "Some of these results are doubtful; see the notes after them.", "values": {"static permittivity": 25.7, "electronic permittivity": 15.3}, "minus_measured": {"static permittivity": 5.7, "electronic permittivity": 2.0}, "vCPU_hours": 0.018, "longest_run": "Our DFT code, BLYP DFPT Γ-point phonons, permittivity and Born charges with their ground state (3 atoms, 6×6×6 k-mesh, 10×10×10 non-uniform k-mesh for the field's response in a reduced basis): 16 s on 4 vCPUs (Intel Xeon)"}, {"method": "PBE", "program": "our DFT code", "structure_from": "PBE", "calculation": "the dielectric response", "caution": "Some of these results are doubtful; see the notes after them.", "values": {"static permittivity": 23.5, "electronic permittivity": 15.4}, "minus_measured": {"static permittivity": 3.5, "electronic permittivity": 2.1}, "vCPU_hours": 0.013, "longest_run": "Our DFT code, PBE DFPT Γ-point phonons, permittivity and Born charges with their ground state (3 atoms, 6×6×6 k-mesh, 8×8×8 k-mesh for the field's response in a reduced basis): 12 s on 4 vCPUs (Intel Xeon)"}, {"method": "PBEsol", "program": "our DFT code", "structure_from": "PBEsol", "calculation": "the dielectric response", "caution": "Some of these results are doubtful; see the notes after them.", "values": {"static permittivity": 23.0, "electronic permittivity": 15.5}, "minus_measured": {"static permittivity": 3.0, "electronic permittivity": 2.2}, "vCPU_hours": 0.011, "longest_run": "Our DFT code, PBEsol DFPT Γ-point phonons, permittivity and Born charges with their ground state (3 atoms, 6×6×6 k-mesh, 8×8×8 k-mesh for the field's response in a reduced basis): 10 s on 4 vCPUs (Intel Xeon)"}, {"method": "PBEsol, on the structure from r²SCAN", "program": "our DFT code", "structure_from": "r²SCAN", "calculation": "the electrons' response", "values": {"electronic permittivity": 15.6}, "minus_measured": {"electronic permittivity": 2.3}, "vCPU_hours": 0.014, "longest_run": "Our DFT code, PBEsol DFPT permittivity and Born charges with their ground state (3 atoms, 6×6×6 k-mesh, 8×8×8 k-mesh for the field's response in a reduced basis): 7 s on 4 vCPUs (Intel Xeon)"}, {"method": "revPBE", "program": "our DFT code", "structure_from": "revPBE", "calculation": "the dielectric response", "caution": "Some of these results are doubtful; see the notes after them.", "values": {"static permittivity": 23.5, "electronic permittivity": 15.3}, "minus_measured": {"static permittivity": 3.5, "electronic permittivity": 2.0}, "vCPU_hours": 0.042, "longest_run": "Our DFT code, revPBE DFPT Γ-point phonons, permittivity and Born charges with their ground state (3 atoms, 6×6×6 k-mesh, 10×10×10 non-uniform k-mesh for the field's response in a reduced basis): 38 s on 4 vCPUs (Intel Xeon)"}, {"method": "RPBE", "program": "our DFT code", "structure_from": "RPBE", "calculation": "the dielectric response", "caution": "Some of these results are doubtful; see the notes after them.", "values": {"static permittivity": 23.5, "electronic permittivity": 15.2}, "minus_measured": {"static permittivity": 3.5, "electronic permittivity": 1.9}, "vCPU_hours": 0.013, "longest_run": "Our DFT code, RPBE DFPT Γ-point phonons, permittivity and Born charges with their ground state (3 atoms, 6×6×6 k-mesh, 10×10×10 non-uniform k-mesh for the field's response in a reduced basis): 12 s on 4 vCPUs (Intel Xeon)"}], "GGAs with dispersion forces": [{"method": "PBE+D3", "program": "our DFT code", "structure_from": "PBE+D3", "calculation": "the dielectric response", "caution": "Some of these results are doubtful; see the notes after them.", "values": {"static permittivity": 21.7, "electronic permittivity": 14.9}, "minus_measured": {"static permittivity": 1.7, "electronic permittivity": 1.6}, "vCPU_hours": 0.014, "longest_run": "Our DFT code, PBE+D3 DFPT Γ-point phonons, permittivity and Born charges with their ground state (3 atoms, 6×6×6 k-mesh, 8×8×8 k-mesh for the field's response in a reduced basis): 13 s on 4 vCPUs (Intel Xeon)"}, {"method": "revPBE+D3", "program": "our DFT code", "structure_from": "revPBE+D3", "calculation": "the dielectric response", "caution": "Some of these results are doubtful; see the notes after them.", "values": {"static permittivity": 20.3, "electronic permittivity": 14.3}, "minus_measured": {"static permittivity": 0.3, "electronic permittivity": 1.0}, "vCPU_hours": 0.012, "longest_run": "Our DFT code, revPBE+D3 DFPT Γ-point phonons, permittivity and Born charges with their ground state (3 atoms, 6×6×6 k-mesh, 8×8×8 k-mesh for the field's response in a reduced basis): 11 s on 4 vCPUs (Intel Xeon)"}], "meta-GGAs": [{"method": "r²SCAN", "program": "our DFT code", "structure_from": "r²SCAN", "calculation": "the dielectric response", "values": {"static permittivity": 19.7, "electronic permittivity": 12.8}, "minus_measured": {"static permittivity": -0.3, "electronic permittivity": -0.5}, "vCPU_hours": 0.029, "longest_run": "Our DFT code, r²SCAN DFPT Γ-point phonons, permittivity and Born charges with their ground state (3 atoms, 6×6×6 k-mesh, 8×8×8 k-mesh for the field's response in a reduced basis): 26 s on 4 vCPUs (Intel Xeon)"}, {"method": "r²SCAN", "program": "VASP 6.6.1", "structure_from": "r²SCAN", "calculation": "the dielectric response", "notes": ["VASP calculated the response to a field from finite fields, and the vibrations at Γ from displacements in r²SCAN, for the crystal as our DFT code relaxed it."], "values": {"static permittivity": 19.3, "electronic permittivity": 12.4}, "minus_measured": {"static permittivity": -0.7, "electronic permittivity": -0.9}}, {"method": "r²SCAN", "program": "our DFT code", "structure_from": "r²SCAN+rVV10", "calculation": "the dielectric response", "values": {"electronic permittivity": 12.7}, "minus_measured": {"electronic permittivity": -0.6}, "vCPU_hours": 0.033, "longest_run": "Our DFT code, r²SCAN DFPT permittivity and Born charges with their ground state (3 atoms, 6×6×6 k-mesh, 8×8×8 k-mesh for the field's response in a reduced basis): 18 s on 4 vCPUs (Intel Xeon)", "time_is_shared_with": ["r²SCAN+rVV10"]}, {"method": "r²SCAN", "program": "our DFT code", "structure_from": "r²SCAN+D4", "calculation": "the dielectric response", "values": {"electronic permittivity": 12.7}, "minus_measured": {"electronic permittivity": -0.6}, "vCPU_hours": 0.024, "longest_run": "Our DFT code, r²SCAN DFPT permittivity and Born charges with their ground state (3 atoms, 6×6×6 k-mesh, 8×8×8 k-mesh for the field's response in a reduced basis): 18 s on 4 vCPUs (Intel Xeon)", "time_is_shared_with": ["r²SCAN+D4"]}, {"method": "r²SCAN with independent particles and r²SCAN's gap", "program": "our DFT code", "structure_from": "r²SCAN", "calculation": "an absorption spectrum", "values": {"electronic permittivity": 13.4}, "minus_measured": {"electronic permittivity": 0.1}, "vCPU_hours": 0.0067, "longest_run": "Our DFT code, r²SCAN single point with independent-particle optics (3 atoms, 8×8×8 k-mesh, 13 empty bands): 4 s on 4 vCPUs (Intel Xeon)"}, {"method": "r²SCAN+D3", "program": "our DFT code", "structure_from": "r²SCAN+D3", "calculation": "the dielectric response", "caution": "Some of these results are doubtful; see the notes after them.", "values": {"static permittivity": 19.1, "electronic permittivity": 12.6}, "minus_measured": {"static permittivity": -0.9, "electronic permittivity": -0.7}, "vCPU_hours": 0.033, "longest_run": "Our DFT code, r²SCAN+D3 DFPT Γ-point phonons, permittivity and Born charges with their ground state (3 atoms, 6×6×6 k-mesh, 8×8×8 k-mesh for the field's response in a reduced basis): 30 s on 4 vCPUs (Intel Xeon)"}, {"method": "r²SCAN+D4", "program": "our DFT code", "structure_from": "r²SCAN+D4", "calculation": "the dielectric response", "values": {"static permittivity": 19.4}, "minus_measured": {"static permittivity": -0.6}, "vCPU_hours": 0.024, "longest_run": "Our DFT code, r²SCAN DFPT permittivity and Born charges with their ground state (3 atoms, 6×6×6 k-mesh, 8×8×8 k-mesh for the field's response in a reduced basis): 18 s on 4 vCPUs (Intel Xeon)", "time_is_shared_with": ["r²SCAN"]}, {"method": "r²SCAN+rVV10", "program": "our DFT code", "structure_from": "r²SCAN+rVV10", "calculation": "the dielectric response", "values": {"static permittivity": 19.5}, "minus_measured": {"static permittivity": -0.5}, "vCPU_hours": 0.033, "longest_run": "Our DFT code, r²SCAN DFPT permittivity and Born charges with their ground state (3 atoms, 6×6×6 k-mesh, 8×8×8 k-mesh for the field's response in a reduced basis): 18 s on 4 vCPUs (Intel Xeon)", "time_is_shared_with": ["r²SCAN"]}, {"method": "r²SCAN, on the structure from r²SCAN", "program": "our DFT code", "structure_from": "r²SCAN", "calculation": "the electrons' response", "values": {"electronic permittivity": 12.8}, "minus_measured": {"electronic permittivity": -0.5}, "vCPU_hours": 0.022, "longest_run": "Our DFT code, r²SCAN DFPT permittivity and Born charges with their ground state (3 atoms, 6×6×6 k-mesh, 8×8×8 k-mesh for the field's response in a reduced basis): 19 s on 4 vCPUs (Intel Xeon)"}], "hybrid functionals": [{"method": "B3LYP", "program": "our DFT code", "structure_from": "B3LYP", "calculation": "the dielectric response", "caution": "Some of these results are doubtful; see the notes after them.", "values": {"static permittivity": 21.8, "electronic permittivity": 12.6}, "minus_measured": {"static permittivity": 1.8, "electronic permittivity": -0.7}, "vCPU_hours": 0.4, "longest_run": "Our DFT code, r²SCAN DFPT permittivity and Born charges with their ground state (3 atoms, 6×6×6 k-mesh, 8×8×8 k-mesh for the field's response in a reduced basis): 1.9 min on 4 vCPUs (Intel Xeon)"}, {"method": "HSE06", "program": "our DFT code", "structure_from": "HSE06", "calculation": "the dielectric response", "values": {"static permittivity": 20.4, "electronic permittivity": 12.9}, "minus_measured": {"static permittivity": 0.4, "electronic permittivity": -0.4}, "vCPU_hours": 0.27, "longest_run": "Our DFT code, HSE06 DFPT permittivity and Born charges with their ground state (3 atoms, 4×4×4 k-mesh, 8×8×8 k-mesh for the field's response in a reduced basis, 3×3×3 k-mesh for the exact exchange in that response): 30 s on 16 vCPUs (Intel Xeon)"}, {"method": "HSE06+D3", "program": "our DFT code", "structure_from": "HSE06+D3", "calculation": "the dielectric response", "values": {"static permittivity": 18.6, "electronic permittivity": 12.5}, "minus_measured": {"static permittivity": -1.4, "electronic permittivity": -0.8}, "vCPU_hours": 0.53, "longest_run": "Our DFT code, HSE06+D3 DFPT Γ-point phonons with their ground state (3 atoms, 6×6×6 k-mesh): 86 s on 16 vCPUs (Intel Xeon)"}, {"method": "HSE06, on the structure from r²SCAN", "program": "our DFT code", "structure_from": "r²SCAN", "calculation": "the electrons' response", "values": {"electronic permittivity": 12.9}, "minus_measured": {"electronic permittivity": -0.4}, "vCPU_hours": 0.15, "longest_run": "Our DFT code, HSE06 DFPT permittivity and Born charges with their ground state (3 atoms, 4×4×4 k-mesh, 8×8×8 k-mesh for the field's response in a reduced basis, 3×3×3 k-mesh for the exact exchange in that response): 30 s on 16 vCPUs (Intel Xeon)"}, {"method": "HSEsol", "program": "our DFT code", "structure_from": "HSEsol", "calculation": "the dielectric response", "values": {"static permittivity": 20.2, "electronic permittivity": 12.9}, "minus_measured": {"static permittivity": 0.2, "electronic permittivity": -0.4}, "vCPU_hours": 1.0, "longest_run": "Our DFT code, HSEsol DFPT Γ-point phonons with their ground state (3 atoms, 6×6×6 k-mesh): 2.2 min on 16 vCPUs (Intel Xeon)"}, {"method": "PBE0", "program": "our DFT code", "structure_from": "PBE0", "calculation": "the dielectric response", "caution": "Some of these results are doubtful; see the notes after them.", "values": {"static permittivity": 19.7, "electronic permittivity": 12.4}, "minus_measured": {"static permittivity": -0.3, "electronic permittivity": -0.9}, "vCPU_hours": 0.28, "longest_run": "Our DFT code, PBE0 DFPT Γ-point phonons with their ground state (3 atoms, 6×6×6 k-mesh): 28 s on 16 vCPUs (Intel Xeon)"}, {"method": "r²SCAN with independent particles and HSE06's gap", "program": "our DFT code", "structure_from": "r²SCAN", "calculation": "an absorption spectrum", "values": {"electronic permittivity": 13.2}, "minus_measured": {"electronic permittivity": -0.1}, "vCPU_hours": 0.03, "longest_run": "Our DFT code, HSE06 single point with band energies (3 atoms, 6×6×6 k-mesh, bands at 1 k-point): 5 s on 16 vCPUs (Intel Xeon)"}, {"method": "r²SCAN0", "program": "our DFT code", "structure_from": "r²SCAN0", "calculation": "the dielectric response", "caution": "Some of these results are doubtful; see the notes after them.", "values": {"static permittivity": 18.4, "electronic permittivity": 11.5}, "minus_measured": {"static permittivity": -1.6, "electronic permittivity": -1.8}, "vCPU_hours": 1.2, "longest_run": "Our DFT code, r²SCAN0 DFPT Γ-point phonons with their ground state (3 atoms, 6×6×6 k-mesh): 99 s on 16 vCPUs (Intel Xeon)"}, {"method": "r²SCANh", "program": "our DFT code", "structure_from": "r²SCANh", "calculation": "the dielectric response", "caution": "Some of these results are doubtful; see the notes after them.", "values": {"static permittivity": 19.0, "electronic permittivity": 12.1}, "minus_measured": {"static permittivity": -1.0, "electronic permittivity": -1.2}, "vCPU_hours": 0.32, "longest_run": "Our DFT code, r²SCANh DFPT Γ-point phonons with their ground state (3 atoms, 6×6×6 k-mesh): 23 s on 16 vCPUs (Intel Xeon)"}], "GW and the Bethe–Salpeter equation": [{"method": "r²SCAN with independent particles and G₀W₀'s gap", "program": "our DFT code", "structure_from": "r²SCAN", "calculation": "an absorption spectrum", "values": {"electronic permittivity": 12.7}, "minus_measured": {"electronic permittivity": -0.6}, "vCPU_hours": 0.55, "longest_run": "Our DFT code, G₀W₀@r²SCAN quasiparticle energies with their ground state (3 atoms, 2×2×2 k-mesh, 2,136 bands, 600 eV screening cutoff): 4.8 min on 4 vCPUs (Intel Xeon)"}]}, "notes_on_the_results": {"notes_on_several_methods": [{"methods": ["LDA", "BLYP", "PBE", "PBEsol", "revPBE", "RPBE", "PBE+D3", "revPBE+D3", "r²SCAN in our DFT code, on the structure from r²SCAN", "r²SCAN+D3"], "note": "The k-mesh may be coarse for the vibrations. It wasn't refined further, since a small error in their forces would change the static permittivity by under 4%."}, {"methods": ["B3LYP", "PBE0", "r²SCAN0", "r²SCANh"], "note": "The field's k-mesh was a little too coarse. So the response is corrected by two thirds of the change that r²SCAN shows from that mesh to a converged one, since HSE06's electronic permittivity changed by about that share in our tests."}]}}